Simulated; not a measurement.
{"formula": "Rh", "space_group": "Fm-3m", "property": "stiffness", "units": {"bulk modulus": "GPa", "isotropic shear modulus": "GPa", "isotropic Young's modulus": "GPa", "elastic constant C₁₁": "GPa", "elastic constant C₁₂": "GPa", "elastic constant C₄₄": "GPa", "hardness": "GPa"}, "notes": ["Crystals usually soften as they warm, so a modulus that is measured at room temperature tends to lie below the true one at 0 K.", "A hardness depends on the load, and on the sample's defects and grain size.", "The starting structure is a measured one from the Crystallography Open Database, with 1 atom in the primitive cell.", "A method without structure_from relaxed the crystal itself. Its time sums all of its runs on this crystal, with any search of magnetic orders. A method with structure_from starts from that ground state, whose runs its time leaves out, and so does one with relaxed_again_from, which then relaxes the crystal by its own method. Runs on elements and free atoms, which many crystals share, are mostly left out too. Machines differ, so like runs' times can differ severalfold. K-points are counted before symmetry."], "notes_on_several_methods": [{"methods": ["B3LYP", "PBE0", "r²SCAN0", "r²SCANh"], "note": "With unscreened exchange a metal's shear constants may be further off."}], "caution": "Some of these results are doubtful; see the notes after them.", "measured": [{"quantity": "bulk modulus", "value": 264, "conditions": "by ultrasound, on a single crystal", "source": "quoted by Rodrigo-Ramon et al., Scientific Reports, 2024"}, {"quantity": "isotropic shear modulus", "value": 154.2, "conditions": "a Voigt average, at room temperature, from the elastic constants", "source": "quoted by Li et al., arXiv:2102.01972, 2021"}, {"quantity": "isotropic Young's modulus", "value": 373, "conditions": "at room temperature, by mechanical resonance, on a forged rod", "source": "Merker et al., 2001"}, {"quantity": "isotropic Poisson's ratio", "value": 0.26, "conditions": "at room temperature", "source": "quoted by Wikipedia"}, {"quantity": "elastic constant C₁₁", "value": 412.6, "conditions": "at room temperature, on a single crystal", "source": "quoted by Yousefpour and Bhattacharya, arXiv:2612.09144, 2026"}, {"quantity": "elastic constant C₁₂", "value": 193.5, "conditions": "at room temperature, on a single crystal", "source": "quoted by Yousefpour and Bhattacharya, arXiv:2612.09144, 2026"}, {"quantity": "elastic constant C₄₄", "value": 184.1, "conditions": "at room temperature, on a single crystal", "source": "quoted by Yousefpour and Bhattacharya, arXiv:2612.09144, 2026"}, {"quantity": "slope of the bulk modulus with pressure", "value": 5.7, "conditions": "fitted with a bulk modulus of 251 GPa, at room temperature, by x-ray diffraction under pressure, on a powder", "source": "Rodrigo-Ramon et al., Scientific Reports, 2024"}, {"quantity": "hardness", "value": 1.22, "conditions": "a Vickers hardness", "source": "quoted by Temesi et al., Materials, 2024"}], "calculated": {"learned potentials": [{"method": "PET-MAD, Reuss's bound at 300 K, on a structure that the potential relaxed and DFT didn't", "program": "the learned potential PET-MAD", "relaxed_again_from": "r²SCAN", "calculation": "quasi-harmonic phonons in a learned potential", "values": {"bulk modulus": 231}, "details": {"bulk modulus": "and 240.8 at 0 K without vibrations"}, "minus_measured": {"bulk modulus": -33}, "vCPU_hours": 0.05, "longest_run": "The learned potential PET-MAD, relaxation, and quasi-harmonic phonons in supercells (1-atom unit cell): 31 s on 4 vCPUs (AMD EPYC)"}, {"method": "PET-OMAD, Reuss's bound at 300 K, on a structure that the potential relaxed and DFT didn't", "program": "the learned potential PET-OMAD", "relaxed_again_from": "r²SCAN", "calculation": "quasi-harmonic phonons in a learned potential", "values": {"bulk modulus": 286}, "details": {"bulk modulus": "and 293.9 at 0 K without vibrations"}, "minus_measured": {"bulk modulus": 22}, "vCPU_hours": 0.04, "longest_run": "The learned potential PET-OMAD, relaxation, and quasi-harmonic phonons in supercells (1-atom unit cell): 21 s on 4 vCPUs (AMD EPYC)"}, {"method": "PET-OMat, Reuss's bound at 300 K, on a structure that the potential relaxed and DFT didn't", "program": "the learned potential PET-OMat", "relaxed_again_from": "r²SCAN", "calculation": "quasi-harmonic phonons in a learned potential", "values": {"bulk modulus": 241}, "details": {"bulk modulus": "and 249.4 at 0 K without vibrations"}, "minus_measured": {"bulk modulus": -23}, "vCPU_hours": 0.04, "longest_run": "The learned potential PET-OMat, relaxation, and quasi-harmonic phonons in supercells (1-atom unit cell): 26 s on 4 vCPUs (Intel Xeon)"}], "the local density approximation": [{"method": "LDA", "program": "our DFT code", "structure_from": "LDA", "calculation": "small strains", "values": {"bulk modulus": 319, "isotropic shear modulus": 181, "isotropic Young's modulus": 457, "isotropic Poisson's ratio": 0.261, "elastic constant C₁₁": 500, "elastic constant C₁₂": 229, "elastic constant C₄₄": 220}, "minus_measured": {"bulk modulus": 55, "isotropic shear modulus": 27, "isotropic Young's modulus": 84, "isotropic Poisson's ratio": 0.001, "elastic constant C₁₁": 87, "elastic constant C₁₂": 36, "elastic constant C₄₄": 36}, "vCPU_hours": 0.018, "longest_run": "Our DFT code, LDA relaxation in a fixed cell for the elastic constants (1 atom, 31×31×31 k-mesh, 1 step): 9 s on 4 vCPUs (AMD EPYC)"}], "GGAs": [{"method": "AM05", "program": "VASP 6.6.1", "structure_from": "AM05", "calculation": "small strains", "values": {"bulk modulus": 299, "isotropic shear modulus": 177, "isotropic Young's modulus": 444, "isotropic Poisson's ratio": 0.252, "elastic constant C₁₁": 475, "elastic constant C₁₂": 211, "elastic constant C₄₄": 216}, "minus_measured": {"bulk modulus": 35, "isotropic shear modulus": 23, "isotropic Young's modulus": 71, "isotropic Poisson's ratio": -0.008, "elastic constant C₁₁": 62, "elastic constant C₁₂": 18, "elastic constant C₄₄": 32}}, {"method": "BLYP", "program": "our DFT code", "structure_from": "BLYP", "calculation": "small strains", "values": {"bulk modulus": 217, "isotropic shear modulus": 121, "isotropic Young's modulus": 307, "isotropic Poisson's ratio": 0.264, "elastic constant C₁₁": 343, "elastic constant C₁₂": 153, "elastic constant C₄₄": 143}, "minus_measured": {"bulk modulus": -47, "isotropic shear modulus": -33, "isotropic Young's modulus": -66, "isotropic Poisson's ratio": 0.004, "elastic constant C₁₁": -70, "elastic constant C₁₂": -40, "elastic constant C₄₄": -41}, "vCPU_hours": 0.018, "longest_run": "Our DFT code, BLYP relaxation in a fixed cell for the elastic constants (1 atom, 30×30×30 k-mesh, 1 step): 8 s on 4 vCPUs (AMD EPYC)"}, {"method": "PBE", "program": "our DFT code", "structure_from": "PBE", "calculation": "small strains", "values": {"bulk modulus": 259, "isotropic shear modulus": 153, "isotropic Young's modulus": 383, "isotropic Poisson's ratio": 0.254, "elastic constant C₁₁": 412, "elastic constant C₁₂": 182, "elastic constant C₄₄": 184}, "minus_measured": {"bulk modulus": -5, "isotropic shear modulus": -1, "isotropic Young's modulus": 10, "isotropic Poisson's ratio": -0.006, "elastic constant C₁₁": -1, "elastic constant C₁₂": -12, "elastic constant C₄₄": 0}, "vCPU_hours": 0.023, "longest_run": "Our DFT code, PBE relaxation in a fixed cell for the elastic constants (1 atom, 30×30×30 k-mesh, 1 step): 13 s on 4 vCPUs (Intel Xeon)"}, {"method": "PBEsol", "program": "our DFT code", "structure_from": "PBEsol", "calculation": "small strains", "values": {"bulk modulus": 297, "isotropic shear modulus": 174, "isotropic Young's modulus": 436, "isotropic Poisson's ratio": 0.256, "elastic constant C₁₁": 470, "elastic constant C₁₂": 211, "elastic constant C₄₄": 211}, "minus_measured": {"bulk modulus": 33, "isotropic shear modulus": 20, "isotropic Young's modulus": 63, "isotropic Poisson's ratio": -0.004, "elastic constant C₁₁": 57, "elastic constant C₁₂": 18, "elastic constant C₄₄": 27}, "vCPU_hours": 0.018, "longest_run": "Our DFT code, PBEsol relaxation in a fixed cell for the elastic constants (1 atom, 30×30×30 k-mesh, 1 step): 9 s on 4 vCPUs (AMD EPYC)"}, {"method": "PBEsol, Reuss's bound at 300 K, on the crystal relaxed again in that", "program": "Our DFT code; the learned potential PET-OMAD; the learned potential PET-MAD; the learned potential PET-OMat", "relaxed_again_from": "r²SCAN", "calculation": "quasi-harmonic phonons", "notes": ["Learned potentials only chose its wavevectors and screened its stability."], "values": {"bulk modulus": 283}, "details": {"bulk modulus": "and 293.7 at 0 K without vibrations"}, "minus_measured": {"bulk modulus": 19}, "vCPU_hours": 0.21, "longest_run": "Our DFT code, PBEsol single point (6 atoms, 336 k-points): 16 s on 4 vCPUs (Intel Xeon)"}, {"method": "revPBE", "program": "our DFT code", "structure_from": "revPBE", "calculation": "small strains", "values": {"bulk modulus": 245, "isotropic shear modulus": 146, "isotropic Young's modulus": 366, "isotropic Poisson's ratio": 0.251, "elastic constant C₁₁": 392, "elastic constant C₁₂": 171, "elastic constant C₄₄": 176}, "minus_measured": {"bulk modulus": -19, "isotropic shear modulus": -8, "isotropic Young's modulus": -7, "isotropic Poisson's ratio": -0.009, "elastic constant C₁₁": -21, "elastic constant C₁₂": -22, "elastic constant C₄₄": -8}, "vCPU_hours": 0.024, "longest_run": "Our DFT code, revPBE relaxation in a fixed cell for the elastic constants (1 atom, 30×30×30 k-mesh, 1 step): 14 s on 4 vCPUs (Intel Xeon)"}, {"method": "RPBE", "program": "our DFT code", "structure_from": "RPBE", "calculation": "small strains", "values": {"bulk modulus": 240, "isotropic shear modulus": 144, "isotropic Young's modulus": 359, "isotropic Poisson's ratio": 0.25, "elastic constant C₁₁": 385, "elastic constant C₁₂": 167, "elastic constant C₄₄": 173}, "minus_measured": {"bulk modulus": -24, "isotropic shear modulus": -10, "isotropic Young's modulus": -14, "isotropic Poisson's ratio": -0.01, "elastic constant C₁₁": -28, "elastic constant C₁₂": -26, "elastic constant C₄₄": -11}, "vCPU_hours": 0.018, "longest_run": "Our DFT code, RPBE relaxation in a fixed cell for the elastic constants (1 atom, 30×30×30 k-mesh, 1 step): 8 s on 4 vCPUs (AMD EPYC)"}], "GGAs with dispersion forces": [{"method": "BEEF-vdW", "program": "VASP 6.6.1", "structure_from": "BEEF-vdW", "calculation": "small strains", "values": {"bulk modulus": 236, "isotropic shear modulus": 141, "isotropic Young's modulus": 352, "isotropic Poisson's ratio": 0.251, "elastic constant C₁₁": 375, "elastic constant C₁₂": 166, "elastic constant C₄₄": 172}, "minus_measured": {"bulk modulus": -28, "isotropic shear modulus": -13, "isotropic Young's modulus": -21, "isotropic Poisson's ratio": -0.009, "elastic constant C₁₁": -38, "elastic constant C₁₂": -28, "elastic constant C₄₄": -12}}, {"method": "optB86b-vdW", "program": "VASP 6.6.1", "structure_from": "optB86b-vdW", "calculation": "small strains", "values": {"bulk modulus": 278, "isotropic shear modulus": 162, "isotropic Young's modulus": 406, "isotropic Poisson's ratio": 0.256, "elastic constant C₁₁": 439, "elastic constant C₁₂": 197, "elastic constant C₄₄": 196}, "minus_measured": {"bulk modulus": 14, "isotropic shear modulus": 8, "isotropic Young's modulus": 33, "isotropic Poisson's ratio": -0.004, "elastic constant C₁₁": 26, "elastic constant C₁₂": 4, "elastic constant C₄₄": 12}}, {"method": "optB88-vdW", "program": "VASP 6.6.1", "structure_from": "optB88-vdW", "calculation": "small strains", "values": {"bulk modulus": 259, "isotropic shear modulus": 148, "isotropic Young's modulus": 373, "isotropic Poisson's ratio": 0.26, "elastic constant C₁₁": 408, "elastic constant C₁₂": 184, "elastic constant C₄₄": 178}, "minus_measured": {"bulk modulus": -5, "isotropic shear modulus": -6, "isotropic Young's modulus": 0, "isotropic Poisson's ratio": 0.0, "elastic constant C₁₁": -5, "elastic constant C₁₂": -10, "elastic constant C₄₄": -6}}, {"method": "PBE+D3", "program": "our DFT code", "structure_from": "PBE+D3", "calculation": "small strains", "values": {"bulk modulus": 283, "isotropic shear modulus": 169, "isotropic Young's modulus": 422, "isotropic Poisson's ratio": 0.252, "elastic constant C₁₁": 450, "elastic constant C₁₂": 200, "elastic constant C₄₄": 206}, "minus_measured": {"bulk modulus": 19, "isotropic shear modulus": 15, "isotropic Young's modulus": 49, "isotropic Poisson's ratio": -0.008, "elastic constant C₁₁": 37, "elastic constant C₁₂": 6, "elastic constant C₄₄": 22}, "vCPU_hours": 0.023, "longest_run": "Our DFT code, PBE+D3 relaxation in a fixed cell for the elastic constants (1 atom, 30×30×30 k-mesh, 1 step): 14 s on 4 vCPUs (Intel Xeon)"}, {"method": "rev-vdW-DF2", "program": "VASP 6.6.1", "structure_from": "rev-vdW-DF2", "calculation": "small strains", "values": {"bulk modulus": 274, "isotropic shear modulus": 160, "isotropic Young's modulus": 402, "isotropic Poisson's ratio": 0.256, "elastic constant C₁₁": 434, "elastic constant C₁₂": 194, "elastic constant C₄₄": 194}, "minus_measured": {"bulk modulus": 10, "isotropic shear modulus": 6, "isotropic Young's modulus": 29, "isotropic Poisson's ratio": -0.004, "elastic constant C₁₁": 21, "elastic constant C₁₂": 0, "elastic constant C₄₄": 10}}, {"method": "revPBE+D3", "program": "our DFT code", "structure_from": "revPBE+D3", "calculation": "small strains", "values": {"bulk modulus": 292, "isotropic shear modulus": 178, "isotropic Young's modulus": 443, "isotropic Poisson's ratio": 0.247, "elastic constant C₁₁": 467, "elastic constant C₁₂": 205, "elastic constant C₄₄": 218}, "minus_measured": {"bulk modulus": 28, "isotropic shear modulus": 24, "isotropic Young's modulus": 70, "isotropic Poisson's ratio": -0.013, "elastic constant C₁₁": 54, "elastic constant C₁₂": 12, "elastic constant C₄₄": 34}, "vCPU_hours": 0.018, "longest_run": "Our DFT code, revPBE+D3 relaxation in a fixed cell for the elastic constants (1 atom, 30×30×30 k-mesh, 1 step): 8 s on 4 vCPUs (AMD EPYC)"}, {"method": "rVV10", "program": "VASP 6.6.1", "structure_from": "rVV10", "calculation": "small strains", "values": {"bulk modulus": 243, "isotropic shear modulus": 142, "isotropic Young's modulus": 357, "isotropic Poisson's ratio": 0.255, "elastic constant C₁₁": 384, "elastic constant C₁₂": 172, "elastic constant C₄₄": 173}, "minus_measured": {"bulk modulus": -21, "isotropic shear modulus": -12, "isotropic Young's modulus": -16, "isotropic Poisson's ratio": -0.005, "elastic constant C₁₁": -29, "elastic constant C₁₂": -22, "elastic constant C₄₄": -11}}, {"method": "vdW-DF-cx", "program": "VASP 6.6.1", "structure_from": "vdW-DF-cx", "calculation": "small strains", "values": {"bulk modulus": 292, "isotropic shear modulus": 170, "isotropic Young's modulus": 427, "isotropic Poisson's ratio": 0.256, "elastic constant C₁₁": 460, "elastic constant C₁₂": 207, "elastic constant C₄₄": 207}, "minus_measured": {"bulk modulus": 28, "isotropic shear modulus": 16, "isotropic Young's modulus": 54, "isotropic Poisson's ratio": -0.004, "elastic constant C₁₁": 47, "elastic constant C₁₂": 14, "elastic constant C₄₄": 23}}, {"method": "vdW-DF2", "program": "VASP 6.6.1", "structure_from": "vdW-DF2", "calculation": "small strains", "values": {"bulk modulus": 192, "isotropic shear modulus": 109, "isotropic Young's modulus": 275, "isotropic Poisson's ratio": 0.262, "elastic constant C₁₁": 304, "elastic constant C₁₂": 137, "elastic constant C₄₄": 130}, "minus_measured": {"bulk modulus": -72, "isotropic shear modulus": -45, "isotropic Young's modulus": -98, "isotropic Poisson's ratio": 0.002, "elastic constant C₁₁": -109, "elastic constant C₁₂": -56, "elastic constant C₄₄": -54}}, {"method": "vdW-DF3-opt2", "program": "VASP 6.6.1", "structure_from": "vdW-DF3-opt2", "calculation": "small strains", "values": {"bulk modulus": 277, "isotropic shear modulus": 162, "isotropic Young's modulus": 406, "isotropic Poisson's ratio": 0.256, "elastic constant C₁₁": 439, "elastic constant C₁₂": 197, "elastic constant C₄₄": 196}, "minus_measured": {"bulk modulus": 13, "isotropic shear modulus": 8, "isotropic Young's modulus": 33, "isotropic Poisson's ratio": -0.004, "elastic constant C₁₁": 26, "elastic constant C₁₂": 4, "elastic constant C₄₄": 12}}], "meta-GGAs": [{"method": "LAK", "program": "VASP 6.6.1", "structure_from": "LAK", "calculation": "small strains", "values": {"bulk modulus": 223, "isotropic shear modulus": 131, "isotropic Young's modulus": 329, "isotropic Poisson's ratio": 0.255, "elastic constant C₁₁": 355, "elastic constant C₁₂": 157, "elastic constant C₄₄": 158}, "minus_measured": {"bulk modulus": -41, "isotropic shear modulus": -23, "isotropic Young's modulus": -44, "isotropic Poisson's ratio": -0.005, "elastic constant C₁₁": -58, "elastic constant C₁₂": -36, "elastic constant C₄₄": -26}}, {"method": "MS2", "program": "VASP 6.6.1", "structure_from": "MS2", "calculation": "small strains", "values": {"bulk modulus": 297, "isotropic shear modulus": 175, "isotropic Young's modulus": 439, "isotropic Poisson's ratio": 0.254, "elastic constant C₁₁": 474, "elastic constant C₁₂": 208, "elastic constant C₄₄": 210}, "minus_measured": {"bulk modulus": 33, "isotropic shear modulus": 21, "isotropic Young's modulus": 66, "isotropic Poisson's ratio": -0.006, "elastic constant C₁₁": 61, "elastic constant C₁₂": 14, "elastic constant C₄₄": 26}}, {"method": "OFR2", "program": "VASP 6.6.1", "structure_from": "OFR2", "calculation": "small strains", "values": {"bulk modulus": 292, "isotropic shear modulus": 168, "isotropic Young's modulus": 423, "isotropic Poisson's ratio": 0.259, "elastic constant C₁₁": 461, "elastic constant C₁₂": 208, "elastic constant C₄₄": 202}, "minus_measured": {"bulk modulus": 28, "isotropic shear modulus": 14, "isotropic Young's modulus": 50, "isotropic Poisson's ratio": -0.001, "elastic constant C₁₁": 48, "elastic constant C₁₂": 14, "elastic constant C₄₄": 18}}, {"method": "revTPSS", "program": "VASP 6.6.1", "structure_from": "revTPSS", "calculation": "small strains", "values": {"bulk modulus": 299, "isotropic shear modulus": 176, "isotropic Young's modulus": 442, "isotropic Poisson's ratio": 0.254, "elastic constant C₁₁": 473, "elastic constant C₁₂": 213, "elastic constant C₄₄": 216}, "minus_measured": {"bulk modulus": 35, "isotropic shear modulus": 22, "isotropic Young's modulus": 69, "isotropic Poisson's ratio": -0.006, "elastic constant C₁₁": 60, "elastic constant C₁₂": 20, "elastic constant C₄₄": 32}}, {"method": "r²SCAN", "program": "our DFT code", "structure_from": "r²SCAN", "calculation": "small strains", "values": {"bulk modulus": 284, "isotropic shear modulus": 162, "isotropic Young's modulus": 409, "isotropic Poisson's ratio": 0.26, "elastic constant C₁₁": 447, "elastic constant C₁₂": 202, "elastic constant C₄₄": 196}, "minus_measured": {"bulk modulus": 20, "isotropic shear modulus": 8, "isotropic Young's modulus": 36, "isotropic Poisson's ratio": 0.0, "elastic constant C₁₁": 34, "elastic constant C₁₂": 8, "elastic constant C₄₄": 12}, "vCPU_hours": 0.08, "longest_run": "Our DFT code, r²SCAN relaxation in a fixed cell for the elastic constants (1 atom, 30×30×30 k-mesh, 1 step): 10 s on 16 vCPUs (Intel Xeon)"}, {"method": "r²SCAN", "program": "VASP 6.6.1", "structure_from": "r²SCAN", "calculation": "small strains", "values": {"bulk modulus": 282, "isotropic shear modulus": 162, "isotropic Young's modulus": 408, "isotropic Poisson's ratio": 0.259, "elastic constant C₁₁": 445, "elastic constant C₁₂": 200, "elastic constant C₄₄": 195}, "minus_measured": {"bulk modulus": 18, "isotropic shear modulus": 8, "isotropic Young's modulus": 35, "isotropic Poisson's ratio": -0.001, "elastic constant C₁₁": 32, "elastic constant C₁₂": 6, "elastic constant C₄₄": 11}}, {"method": "r²SCAN+D3", "program": "our DFT code", "structure_from": "r²SCAN+D3", "calculation": "small strains", "values": {"bulk modulus": 295, "isotropic shear modulus": 170, "isotropic Young's modulus": 427, "isotropic Poisson's ratio": 0.259, "elastic constant C₁₁": 465, "elastic constant C₁₂": 211, "elastic constant C₄₄": 206}, "minus_measured": {"bulk modulus": 31, "isotropic shear modulus": 16, "isotropic Young's modulus": 54, "isotropic Poisson's ratio": -0.001, "elastic constant C₁₁": 52, "elastic constant C₁₂": 18, "elastic constant C₄₄": 22}, "vCPU_hours": 0.13, "longest_run": "Our DFT code, r²SCAN+D3 relaxation in a fixed cell for the elastic constants (1 atom, 30×30×30 k-mesh, 1 step): 19 s on 16 vCPUs (AMD EPYC)"}, {"method": "r²SCAN+D4", "program": "our DFT code", "structure_from": "r²SCAN+D4", "calculation": "small strains", "values": {"bulk modulus": 294, "isotropic shear modulus": 168, "isotropic Young's modulus": 423, "isotropic Poisson's ratio": 0.26, "elastic constant C₁₁": 461, "elastic constant C₁₂": 210, "elastic constant C₄₄": 203}, "minus_measured": {"bulk modulus": 30, "isotropic shear modulus": 14, "isotropic Young's modulus": 50, "isotropic Poisson's ratio": 0.0, "elastic constant C₁₁": 48, "elastic constant C₁₂": 16, "elastic constant C₄₄": 19}, "vCPU_hours": 0.07, "longest_run": "Our DFT code, r²SCAN+D4 relaxation in a fixed cell for the elastic constants (1 atom, 30×30×30 k-mesh, 1 step): 10 s on 4 vCPUs (Intel Xeon)"}, {"method": "r²SCAN+rVV10", "program": "our DFT code", "structure_from": "r²SCAN+rVV10", "calculation": "small strains", "values": {"bulk modulus": 295, "isotropic shear modulus": 169, "isotropic Young's modulus": 426, "isotropic Poisson's ratio": 0.259, "elastic constant C₁₁": 464, "elastic constant C₁₂": 211, "elastic constant C₄₄": 205}, "minus_measured": {"bulk modulus": 31, "isotropic shear modulus": 15, "isotropic Young's modulus": 53, "isotropic Poisson's ratio": -0.001, "elastic constant C₁₁": 51, "elastic constant C₁₂": 18, "elastic constant C₄₄": 21}, "vCPU_hours": 0.093, "longest_run": "Our DFT code, r²SCAN+rVV10 relaxation in a fixed cell for the elastic constants (1 atom, 30×30×30 k-mesh, 1 step): 13 s on 16 vCPUs (AMD EPYC)"}, {"method": "r²SCAN, Reuss's bound at 300 K", "program": "Our DFT code; the learned potential PET-OMAD; the learned potential PET-MAD; the learned potential PET-OMat", "structure_from": "r²SCAN", "calculation": "quasi-harmonic phonons", "notes": ["Learned potentials only chose its wavevectors and screened its stability."], "values": {"bulk modulus": 270}, "details": {"bulk modulus": "and 280.3 at 0 K without vibrations"}, "minus_measured": {"bulk modulus": 6}, "vCPU_hours": 0.53, "longest_run": "Our DFT code, r²SCAN single point (6 atoms, 7×7×7 k-mesh): 58 s on 4 vCPUs (Intel Xeon)"}, {"method": "SCAN", "program": "VASP 6.6.1", "structure_from": "SCAN", "calculation": "small strains", "values": {"bulk modulus": 294, "isotropic shear modulus": 171, "isotropic Young's modulus": 430, "isotropic Poisson's ratio": 0.256, "elastic constant C₁₁": 469, "elastic constant C₁₂": 206, "elastic constant C₄₄": 204}, "minus_measured": {"bulk modulus": 30, "isotropic shear modulus": 17, "isotropic Young's modulus": 57, "isotropic Poisson's ratio": -0.004, "elastic constant C₁₁": 56, "elastic constant C₁₂": 12, "elastic constant C₄₄": 20}}], "hybrid functionals": [{"method": "B3LYP", "program": "our DFT code", "structure_from": "B3LYP", "calculation": "small strains in a hybrid", "notes": ["Our DFT code strained the relaxed crystal in B3LYP. Its stresses are corrected for a coarse k-mesh by runs of r²SCAN."], "caution": "Some of these results are doubtful; see the notes after them.", "values": {"bulk modulus": 249, "isotropic shear modulus": 139, "isotropic Young's modulus": 352, "isotropic Poisson's ratio": 0.264, "elastic constant C₁₁": 401, "elastic constant C₁₂": 173, "elastic constant C₄₄": 159}, "minus_measured": {"bulk modulus": -15, "isotropic shear modulus": -15, "isotropic Young's modulus": -21, "isotropic Poisson's ratio": 0.004, "elastic constant C₁₁": -12, "elastic constant C₁₂": -20, "elastic constant C₄₄": -25}, "vCPU_hours": 0.92, "longest_run": "Our DFT code, B3LYP single point for the elastic constants (1 atom, 16×16×16 k-mesh): 66 s on 16 vCPUs (AMD EPYC)", "notes_on_the_results": {"notes": ["With 4,096 k-points on the coarse mesh in place of 2,744, the bulk and shear moduli are 249 and 140 GPa, and single strains' stiffnesses move by up to 2%."]}}, {"method": "HSE06", "program": "our DFT code", "structure_from": "HSE06", "calculation": "small strains in HSE06", "notes": ["Our DFT code strained the relaxed crystal in HSE06. Its stresses are corrected for a coarse k-mesh by runs of r²SCAN."], "caution": "Some of these results are doubtful; see the notes after them.", "values": {"bulk modulus": 295, "isotropic shear modulus": 174, "isotropic Young's modulus": 437, "isotropic Poisson's ratio": 0.253, "elastic constant C₁₁": 475, "elastic constant C₁₂": 205, "elastic constant C₄₄": 206}, "minus_measured": {"bulk modulus": 31, "isotropic shear modulus": 20, "isotropic Young's modulus": 64, "isotropic Poisson's ratio": -0.007, "elastic constant C₁₁": 62, "elastic constant C₁₂": 12, "elastic constant C₄₄": 22}, "vCPU_hours": 1.5, "longest_run": "Our DFT code, HSE06 single point for the elastic constants (1 atom, 17×17×17 k-mesh): 2.2 min on 16 vCPUs (Intel Xeon)", "notes_on_the_results": {"notes": ["With 4,913 k-points on the coarse mesh in place of 3,375, the bulk and shear moduli are 295 and 174 GPa, and single strains' stiffnesses move by up to 1%."]}}, {"method": "HSE06+D3", "program": "our DFT code", "structure_from": "HSE06+D3", "calculation": "small strains in HSE06", "notes": ["Our DFT code strained the relaxed crystal in HSE06+D3. Its stresses are corrected for a coarse k-mesh by runs of r²SCAN+rVV10."], "caution": "Some of these results are doubtful; see the notes after them.", "values": {"bulk modulus": 329, "isotropic shear modulus": 197, "isotropic Young's modulus": 492, "isotropic Poisson's ratio": 0.251, "elastic constant C₁₁": 527, "elastic constant C₁₂": 230, "elastic constant C₄₄": 237}, "minus_measured": {"bulk modulus": 65, "isotropic shear modulus": 43, "isotropic Young's modulus": 119, "isotropic Poisson's ratio": -0.009, "elastic constant C₁₁": 114, "elastic constant C₁₂": 36, "elastic constant C₄₄": 53}, "vCPU_hours": 1.2, "longest_run": "Our DFT code, HSE06+D3 single point for the elastic constants (1 atom, 17×17×17 k-mesh): 79 s on 16 vCPUs (AMD EPYC)", "notes_on_the_results": {"notes": ["With 4,913 k-points on the coarse mesh in place of 3,375, the bulk and shear moduli are 330 and 196 GPa, and single strains' stiffnesses move by up to 1%."]}}, {"method": "HSEsol", "program": "our DFT code", "structure_from": "HSEsol", "calculation": "small strains in a hybrid", "notes": ["Our DFT code strained the relaxed crystal in HSEsol. Its stresses are corrected for a coarse k-mesh by runs of r²SCAN."], "caution": "Some of these results are doubtful; see the notes after them.", "values": {"bulk modulus": 322, "isotropic shear modulus": 189, "isotropic Young's modulus": 474, "isotropic Poisson's ratio": 0.254, "elastic constant C₁₁": 515, "elastic constant C₁₂": 225, "elastic constant C₄₄": 225}, "minus_measured": {"bulk modulus": 58, "isotropic shear modulus": 35, "isotropic Young's modulus": 101, "isotropic Poisson's ratio": -0.006, "elastic constant C₁₁": 102, "elastic constant C₁₂": 32, "elastic constant C₄₄": 41}, "vCPU_hours": 1.2, "longest_run": "Our DFT code, HSEsol single point for the elastic constants (1 atom, 17×17×17 k-mesh): 72 s on 16 vCPUs (AMD EPYC)", "notes_on_the_results": {"notes": ["With 4,913 k-points on the coarse mesh in place of 3,375, the bulk and shear moduli are 322 and 188 GPa, and single strains' stiffnesses move by up to 1%."]}}, {"method": "PBE0", "program": "our DFT code", "structure_from": "PBE0", "calculation": "small strains in a hybrid", "notes": ["Our DFT code strained the relaxed crystal in PBE0. Its stresses are corrected for a coarse k-mesh by runs of r²SCAN."], "caution": "Some of these results are doubtful; see the notes after them.", "values": {"bulk modulus": 295, "isotropic shear modulus": 181, "isotropic Young's modulus": 450, "isotropic Poisson's ratio": 0.245, "elastic constant C₁₁": 479, "elastic constant C₁₂": 202, "elastic constant C₄₄": 216}, "minus_measured": {"bulk modulus": 31, "isotropic shear modulus": 27, "isotropic Young's modulus": 77, "isotropic Poisson's ratio": -0.015, "elastic constant C₁₁": 66, "elastic constant C₁₂": 8, "elastic constant C₄₄": 32}, "vCPU_hours": 1.6, "longest_run": "Our DFT code, PBE0 single point for the elastic constants (1 atom, 17×17×17 k-mesh): 2.0 min on 16 vCPUs (Intel Xeon)", "notes_on_the_results": {"notes": ["With 4,913 k-points on the coarse mesh in place of 3,375, the bulk and shear moduli are 295 and 176 GPa, and single strains' stiffnesses move by up to 5%."]}}, {"method": "r²SCAN0", "program": "our DFT code", "structure_from": "r²SCAN0", "calculation": "small strains in a hybrid", "notes": ["Our DFT code strained the relaxed crystal in r²SCAN0. Its stresses are corrected for a coarse k-mesh by runs of r²SCAN."], "caution": "Some of these results are doubtful; see the notes after them.", "values": {"bulk modulus": 310, "isotropic shear modulus": 187, "isotropic Young's modulus": 467, "isotropic Poisson's ratio": 0.249, "elastic constant C₁₁": 501, "elastic constant C₁₂": 215, "elastic constant C₄₄": 224}, "minus_measured": {"bulk modulus": 46, "isotropic shear modulus": 33, "isotropic Young's modulus": 94, "isotropic Poisson's ratio": -0.011, "elastic constant C₁₁": 88, "elastic constant C₁₂": 22, "elastic constant C₄₄": 40}, "vCPU_hours": 2.0, "longest_run": "Our DFT code, r²SCAN0 relaxation in a fixed cell for the elastic constants (1 atom, 15×15×15 k-mesh, 1 step): 2.6 min on 16 vCPUs (AMD EPYC)", "notes_on_the_results": {"notes": ["With 4,913 k-points on the coarse mesh in place of 3,375, the bulk and shear moduli are 311 and 181 GPa, and single strains' stiffnesses move by up to 6%."]}}, {"method": "r²SCANh", "program": "our DFT code", "structure_from": "r²SCANh", "calculation": "small strains in a hybrid", "notes": ["Our DFT code strained the relaxed crystal in r²SCANh. Its stresses are corrected for a coarse k-mesh by runs of r²SCAN."], "caution": "Some of these results are doubtful; see the notes after them.", "values": {"bulk modulus": 296, "isotropic shear modulus": 174, "isotropic Young's modulus": 436, "isotropic Poisson's ratio": 0.255, "elastic constant C₁₁": 473, "elastic constant C₁₂": 208, "elastic constant C₄₄": 208}, "minus_measured": {"bulk modulus": 32, "isotropic shear modulus": 20, "isotropic Young's modulus": 63, "isotropic Poisson's ratio": -0.005, "elastic constant C₁₁": 60, "elastic constant C₁₂": 14, "elastic constant C₄₄": 24}, "vCPU_hours": 2.4, "longest_run": "Our DFT code, r²SCANh relaxation in a fixed cell for the elastic constants (1 atom, 15×15×15 k-mesh, 1 step): 4.2 min on 16 vCPUs (AMD EPYC)", "notes_on_the_results": {"notes": ["With 4,913 k-points on the coarse mesh in place of 3,375, the bulk and shear moduli are 296 and 174 GPa, and single strains' stiffnesses move by up to 1%."]}}], "the RPA": [{"method": "RPA", "program": "VASP 6.6.1; our DFT code", "structure_from": "r²SCAN", "calculation": "the RPA on the bulk modulus", "uncertainty_of_the_calculation": {"bulk modulus": 17}, "values": {"bulk modulus": 270}, "minus_measured": {"bulk modulus": 6}}]}, "without_a_value": [{"methods": ["AFQMC on the volume, on r²SCAN in our DFT code"], "why": "Our set-up doesn't run it: As it's set up here, AFQMC walks closed shells at one k-point, so it takes only an insulator without moments, and this crystal isn't one."}], "notes_on_the_results": {"notes_on_several_methods": [{"methods": ["B3LYP", "HSE06", "HSE06+D3", "HSEsol", "PBE0", "r²SCAN0", "r²SCANh"], "note": "r²SCAN has next to no gap there, so that correction is rough."}]}}